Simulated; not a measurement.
{"formula": "Ca(OH)2", "space_group": "P-3m1", "property": "cell", "units": {"volume": "Å³ per atom", "a": "Å", "c": "Å"}, "notes": ["The measured volume is a single paper's, mostly at room temperature, and other papers' can differ from it by 1 or 2%.", "A calculated cell leaves out zero-point and thermal expansion, unless its method names them.", "The starting structure is a measured one from the Crystallography Open Database, with 5 atoms in the primitive cell.", "A method without structure_from relaxed the crystal itself. Its time sums all of its runs on this crystal, with any search of magnetic orders. A method with structure_from starts from that ground state, whose runs its time leaves out, and so does one with relaxed_again_from, which then relaxes the crystal by its own method. Runs on elements and free atoms, which many crystals share, are mostly left out too. Machines differ, so like runs' times can differ severalfold. K-points are counted before symmetry."], "notes_on_several_methods": [{"methods": ["MACE-MPA-0 (a learned potential that was trained on PBE), at its own relaxed structure and not DFT's", "PET-MAD (a learned potential that was trained on r²SCAN), at its own relaxed structure and not DFT's", "PET-OMat (a learned potential that was trained on PBE), at its own relaxed structure and not DFT's", "PET-OMATPES (a learned potential that was trained on r²SCAN), at its own relaxed structure and not DFT's"], "note": "If its parts are held together only weakly, the volume can be far off, since the energy then changes little with the gaps between them and no potential has dispersion."}], "measured": [{"quantity": "volume", "value": 10.96, "conditions": "at an unlisted temperature", "source": "Acta Crystallographica B 49, 812, 1993; COD 1001769"}, {"quantity": "a", "value": 3.589, "conditions": "at an unlisted temperature", "source": "Acta Crystallographica B 49, 812, 1993; COD 1001769"}, {"quantity": "c", "value": 4.911, "conditions": "at an unlisted temperature", "source": "Acta Crystallographica B 49, 812, 1993; COD 1001769"}], "calculated": {"learned potentials": [{"method": "MACE-MPA-0 (a learned potential that was trained on PBE), at its own relaxed structure and not DFT's", "program": "UPET 0.3.1; MACE 0.3.16; ASE 3.30", "calculation": "a look by learned potentials", "values": {"volume": 11.53}, "minus_measured": {"volume": 0.57}, "vCPU_hours": 0.92, "longest_run": "The learned potentials MACE-MPA-0, PET-MAD, PET-OMat and PET-OMATPES, relaxation in each (36 atoms): 97 s on 4 vCPUs (AMD EPYC)", "time_is_shared_with": ["PET-MAD", "PET-OMATPES", "PET-OMat"]}, {"method": "PET-MAD (a learned potential that was trained on r²SCAN), at its own relaxed structure and not DFT's", "program": "UPET 0.3.1; MACE 0.3.16; ASE 3.30", "calculation": "a look by learned potentials", "values": {"volume": 10.81}, "minus_measured": {"volume": -0.15}, "vCPU_hours": 0.92, "longest_run": "The learned potentials MACE-MPA-0, PET-MAD, PET-OMat and PET-OMATPES, relaxation in each (36 atoms): 97 s on 4 vCPUs (AMD EPYC)", "time_is_shared_with": ["PET-OMATPES", "PET-OMat", "MACE-MPA-0"]}, {"method": "PET-OMat (a learned potential that was trained on PBE), at its own relaxed structure and not DFT's", "program": "UPET 0.3.1; MACE 0.3.16; ASE 3.30", "calculation": "a look by learned potentials", "values": {"volume": 11.21}, "minus_measured": {"volume": 0.25}, "vCPU_hours": 0.92, "longest_run": "The learned potentials MACE-MPA-0, PET-MAD, PET-OMat and PET-OMATPES, relaxation in each (36 atoms): 97 s on 4 vCPUs (AMD EPYC)", "time_is_shared_with": ["PET-MAD", "PET-OMATPES", "MACE-MPA-0"]}, {"method": "PET-OMATPES (a learned potential that was trained on r²SCAN), at its own relaxed structure and not DFT's", "program": "UPET 0.3.1; MACE 0.3.16; ASE 3.30", "calculation": "a look by learned potentials", "values": {"volume": 10.69}, "minus_measured": {"volume": -0.27}, "vCPU_hours": 0.92, "longest_run": "The learned potentials MACE-MPA-0, PET-MAD, PET-OMat and PET-OMATPES, relaxation in each (36 atoms): 97 s on 4 vCPUs (AMD EPYC)", "time_is_shared_with": ["PET-MAD", "PET-OMat", "MACE-MPA-0"]}], "the local density approximation": [{"method": "LDA", "program": "our DFT code", "values": {"volume": 9.79, "a": 3.498, "c": 4.617}, "minus_measured": {"volume": -1.17, "a": -0.091, "c": -0.294}, "volume_above_measured_percent": -10.7, "vCPU_hours": 0.013, "longest_run": "Our DFT code, LDA relaxation (5 atoms, 240 k-points, 10 steps): 5 s on 4 vCPUs (Intel Xeon)"}], "GGAs": [{"method": "AM05", "program": "VASP 6.6.1", "values": {"volume": 10.87, "a": 3.581, "c": 4.894}, "minus_measured": {"volume": -0.09, "a": -0.008, "c": -0.017}, "volume_above_measured_percent": -0.8}, {"method": "BLYP", "program": "our DFT code", "values": {"volume": 12.06, "a": 3.656, "c": 5.211}, "minus_measured": {"volume": 1.1, "a": 0.067, "c": 0.3}, "volume_above_measured_percent": 10.1, "vCPU_hours": 0.021, "longest_run": "Our DFT code, BLYP relaxation (5 atoms, 240 k-points, 13 steps): 7 s on 4 vCPUs (Intel Xeon)"}, {"method": "PBE", "program": "VASP 6.6.1", "values": {"volume": 11.36, "a": 3.62, "c": 5.002}, "minus_measured": {"volume": 0.4, "a": 0.031, "c": 0.091}, "volume_above_measured_percent": 3.6}, {"method": "PBE", "program": "our DFT code", "values": {"volume": 11.38, "a": 3.623, "c": 5.004}, "minus_measured": {"volume": 0.42, "a": 0.034, "c": 0.093}, "volume_above_measured_percent": 3.8, "vCPU_hours": 0.012, "longest_run": "Our DFT code, PBE relaxation (5 atoms, 240 k-points, 10 steps): 5 s on 4 vCPUs (Intel Xeon)"}, {"method": "PBEsol", "program": "our DFT code", "values": {"volume": 10.47, "a": 3.561, "c": 4.766}, "minus_measured": {"volume": -0.49, "a": -0.028, "c": -0.145}, "volume_above_measured_percent": -4.4, "vCPU_hours": 0.014, "longest_run": "Our DFT code, PBEsol relaxation (5 atoms, 240 k-points, 11 steps): 5 s on 4 vCPUs (Intel Xeon)"}, {"method": "PBEsol", "program": "VASP 6.6.1", "values": {"volume": 10.46, "a": 3.559, "c": 4.766}, "minus_measured": {"volume": -0.5, "a": -0.03, "c": -0.145}, "volume_above_measured_percent": -4.5}, {"method": "revPBE", "program": "our DFT code", "values": {"volume": 12.87, "a": 3.676, "c": 5.498}, "minus_measured": {"volume": 1.91, "a": 0.087, "c": 0.587}, "volume_above_measured_percent": 17.5, "vCPU_hours": 0.026, "longest_run": "Our DFT code, revPBE relaxation (5 atoms, 240 k-points, 20 steps): 11 s on 4 vCPUs (Intel Xeon)"}, {"method": "RPBE", "program": "our DFT code", "caution": "Some of these results are doubtful; see the notes after them.", "values": {"volume": 13.39, "a": 3.691, "c": 5.676}, "minus_measured": {"volume": 2.43, "a": 0.102, "c": 0.765}, "volume_above_measured_percent": 22.2, "vCPU_hours": 0.024, "longest_run": "Our DFT code, RPBE relaxation (5 atoms, 240 k-points, 20 steps): 11 s on 4 vCPUs (Intel Xeon)", "notes_on_the_results": {"notes": ["Its layers, chains or molecules are all but unbound in this functional, so its volume probably depends on where the relaxation stopped."]}}], "GGAs with dispersion forces": [{"method": "BEEF-vdW", "program": "VASP 6.6.1", "values": {"volume": 12.14, "a": 3.652, "c": 5.254}, "minus_measured": {"volume": 1.18, "a": 0.063, "c": 0.343}, "volume_above_measured_percent": 10.8}, {"method": "optB86b-vdW", "program": "VASP 6.6.1", "values": {"volume": 10.66, "a": 3.578, "c": 4.807}, "minus_measured": {"volume": -0.3, "a": -0.011, "c": -0.104}, "volume_above_measured_percent": -2.7}, {"method": "optB88-vdW", "program": "VASP 6.6.1", "values": {"volume": 10.73, "a": 3.583, "c": 4.823}, "minus_measured": {"volume": -0.23, "a": -0.006, "c": -0.088}, "volume_above_measured_percent": -2.1}, {"method": "PBE+D3", "program": "our DFT code", "values": {"volume": 10.64, "a": 3.587, "c": 4.774}, "minus_measured": {"volume": -0.32, "a": -0.002, "c": -0.137}, "volume_above_measured_percent": -2.9, "vCPU_hours": 0.013, "longest_run": "Our DFT code, PBE+D3 relaxation (5 atoms, 240 k-points, 9 steps): 4 s on 4 vCPUs (Intel Xeon)"}, {"method": "rev-vdW-DF2", "program": "VASP 6.6.1", "values": {"volume": 10.73, "a": 3.582, "c": 4.828}, "minus_measured": {"volume": -0.23, "a": -0.007, "c": -0.083}, "volume_above_measured_percent": -2.1}, {"method": "revPBE+D3", "program": "our DFT code", "values": {"volume": 10.62, "a": 3.602, "c": 4.726}, "minus_measured": {"volume": -0.34, "a": 0.013, "c": -0.185}, "volume_above_measured_percent": -3.1, "vCPU_hours": 0.016, "longest_run": "Our DFT code, revPBE+D3 relaxation (5 atoms, 240 k-points, 10 steps): 5 s on 4 vCPUs (Intel Xeon)"}, {"method": "rVV10", "program": "VASP 6.6.1", "values": {"volume": 10.76, "a": 3.597, "c": 4.8}, "minus_measured": {"volume": -0.2, "a": 0.008, "c": -0.111}, "volume_above_measured_percent": -1.8}, {"method": "vdW-DF-cx", "program": "VASP 6.6.1", "values": {"volume": 10.62, "a": 3.574, "c": 4.798}, "minus_measured": {"volume": -0.34, "a": -0.015, "c": -0.113}, "volume_above_measured_percent": -3.1}, {"method": "vdW-DF2", "program": "VASP 6.6.1", "values": {"volume": 11.51, "a": 3.645, "c": 5.002}, "minus_measured": {"volume": 0.55, "a": 0.056, "c": 0.091}, "volume_above_measured_percent": 5.0}, {"method": "vdW-DF3-opt2", "program": "VASP 6.6.1", "values": {"volume": 10.6, "a": 3.572, "c": 4.795}, "minus_measured": {"volume": -0.36, "a": -0.017, "c": -0.116}, "volume_above_measured_percent": -3.3}], "meta-GGAs": [{"method": "LAK", "program": "VASP 6.6.1", "values": {"volume": 10.8, "a": 3.597, "c": 4.82}, "minus_measured": {"volume": -0.16, "a": 0.008, "c": -0.091}, "volume_above_measured_percent": -1.4}, {"method": "MS2", "program": "VASP 6.6.1", "values": {"volume": 10.84, "a": 3.595, "c": 4.844}, "minus_measured": {"volume": -0.12, "a": 0.006, "c": -0.067}, "volume_above_measured_percent": -1.0}, {"method": "revTPSS", "program": "VASP 6.6.1", "values": {"volume": 11.03, "a": 3.604, "c": 4.903}, "minus_measured": {"volume": 0.07, "a": 0.015, "c": -0.008}, "volume_above_measured_percent": 0.7}, {"method": "r²SCAN", "program": "our DFT code", "values": {"volume": 10.76, "a": 3.584, "c": 4.838}, "minus_measured": {"volume": -0.2, "a": -0.005, "c": -0.073}, "volume_above_measured_percent": -1.8, "vCPU_hours": 0.019, "longest_run": "Our DFT code, r²SCAN relaxation (5 atoms, 240 k-points, 10 steps): 7 s on 4 vCPUs (Intel Xeon)"}, {"method": "r²SCAN", "program": "VASP 6.6.1", "values": {"volume": 10.73, "a": 3.582, "c": 4.829}, "minus_measured": {"volume": -0.23, "a": -0.007, "c": -0.082}, "volume_above_measured_percent": -2.1}, {"method": "r²SCAN", "program": "ABINIT 10.8.3", "values": {"volume": 10.76, "a": 3.582, "c": 4.839}, "minus_measured": {"volume": -0.2, "a": -0.007, "c": -0.072}, "volume_above_measured_percent": -1.8}, {"method": "r²SCAN+D3", "program": "our DFT code", "values": {"volume": 10.5, "a": 3.567, "c": 4.766}, "minus_measured": {"volume": -0.46, "a": -0.022, "c": -0.145}, "volume_above_measured_percent": -4.1, "vCPU_hours": 0.021, "longest_run": "Our DFT code, r²SCAN+D3 relaxation (5 atoms, 240 k-points, 11 steps): 8 s on 4 vCPUs (Intel Xeon)"}, {"method": "r²SCAN+D4", "program": "our DFT code", "values": {"volume": 10.6, "a": 3.574, "c": 4.794}, "minus_measured": {"volume": -0.36, "a": -0.015, "c": -0.117}, "volume_above_measured_percent": -3.2, "vCPU_hours": 0.022, "longest_run": "Our DFT code, r²SCAN+D4 relaxation (5 atoms, 240 k-points, 10 steps): 8 s on 4 vCPUs (Intel Xeon)"}, {"method": "r²SCAN+rVV10", "program": "our DFT code", "values": {"volume": 10.5, "a": 3.568, "c": 4.762}, "minus_measured": {"volume": -0.46, "a": -0.021, "c": -0.149}, "volume_above_measured_percent": -4.2, "vCPU_hours": 0.032, "longest_run": "Our DFT code, r²SCAN+rVV10 relaxation (5 atoms, 240 k-points, 10 steps): 13 s on 4 vCPUs (Intel Xeon)"}, {"method": "SCAN", "program": "VASP 6.6.1", "values": {"volume": 10.6, "a": 3.572, "c": 4.795}, "minus_measured": {"volume": -0.36, "a": -0.017, "c": -0.116}, "volume_above_measured_percent": -3.3}], "hybrid functionals": [{"method": "B3LYP", "program": "our DFT code", "values": {"volume": 11.62, "a": 3.624, "c": 5.108}, "minus_measured": {"volume": 0.66, "a": 0.035, "c": 0.197}, "volume_above_measured_percent": 6.0, "vCPU_hours": 0.34, "longest_run": "Our DFT code, B3LYP relaxation (5 atoms, 72 k-points, 9 steps): 69 s on 16 vCPUs (Intel Xeon)"}, {"method": "HSE06", "program": "our DFT code", "values": {"volume": 11.19, "a": 3.599, "c": 4.988}, "minus_measured": {"volume": 0.23, "a": 0.01, "c": 0.077}, "volume_above_measured_percent": 2.1, "vCPU_hours": 0.13, "longest_run": "Our DFT code, HSE06 relaxation (5 atoms, 72 k-points, 6 steps): 20 s on 16 vCPUs (Intel Xeon)"}, {"method": "HSE06", "program": "VASP 6.6.1", "values": {"volume": 11.16, "a": 3.596, "c": 4.983}, "minus_measured": {"volume": 0.2, "a": 0.007, "c": 0.072}, "volume_above_measured_percent": 1.8}, {"method": "HSE06+D3", "program": "our DFT code", "values": {"volume": 10.41, "a": 3.558, "c": 4.749}, "minus_measured": {"volume": -0.55, "a": -0.031, "c": -0.162}, "volume_above_measured_percent": -4.9, "vCPU_hours": 0.13, "longest_run": "Our DFT code, r²SCAN+rVV10 relaxation (5 atoms, 240 k-points, 10 steps): 13 s on 4 vCPUs (Intel Xeon)"}, {"method": "HSEsol", "program": "our DFT code", "values": {"volume": 10.5, "a": 3.554, "c": 4.801}, "minus_measured": {"volume": -0.46, "a": -0.035, "c": -0.11}, "volume_above_measured_percent": -4.2, "vCPU_hours": 0.26, "longest_run": "Our DFT code, HSEsol relaxation (5 atoms, 72 k-points, 7 steps): 50 s on 16 vCPUs (Intel Xeon)"}, {"method": "PBE0", "program": "our DFT code", "values": {"volume": 11.16, "a": 3.597, "c": 4.977}, "minus_measured": {"volume": 0.2, "a": 0.008, "c": 0.066}, "volume_above_measured_percent": 1.8, "vCPU_hours": 0.1, "longest_run": "Our DFT code, PBE0 relaxation (5 atoms, 72 k-points, 6 steps): 15 s on 16 vCPUs (Intel Xeon)"}, {"method": "r²SCAN0", "program": "our DFT code", "values": {"volume": 10.73, "a": 3.573, "c": 4.852}, "minus_measured": {"volume": -0.23, "a": -0.016, "c": -0.059}, "volume_above_measured_percent": -2.1, "vCPU_hours": 0.13, "longest_run": "Our DFT code, r²SCAN0 relaxation (5 atoms, 72 k-points, 7 steps): 18 s on 16 vCPUs (Intel Xeon)"}, {"method": "r²SCANh", "program": "our DFT code", "values": {"volume": 10.75, "a": 3.579, "c": 4.846}, "minus_measured": {"volume": -0.21, "a": -0.01, "c": -0.065}, "volume_above_measured_percent": -1.9, "vCPU_hours": 0.096, "longest_run": "Our DFT code, r²SCANh relaxation (5 atoms, 72 k-points, 5 steps): 13 s on 16 vCPUs (Intel Xeon)"}], "quantum Monte Carlo and coupled clusters": [{"method": "AFQMC", "program": "Our DFT code; VASP 6.6.1", "structure_from": "r²SCAN+rVV10", "calculation": "AFQMC on the volume", "qualified_as": {"volume": "in a supercell of 15 atoms, carried to the infinite crystal by the RPA"}, "uncertainty_of_the_calculation": {"volume": 0.24}, "notes": ["Our DFT code calculated the energy by auxiliary-field quantum Monte Carlo (AFQMC) at 9.50, 10.50 and 11.60 Å³ per atom, in a supercell of 15 atoms at one k-point, with a basis made from PBEsol's orbitals. VASP carried it to the infinite crystal by the random-phase approximation (RPA) on Hartree–Fock orbitals. The cell's shape changes as it does under a slight pressure in r²SCAN+rVV10. At each volume, r²SCAN+rVV10 relaxed the atoms."], "values": {"volume": 10.9}, "minus_measured": {"volume": -0.06}}]}, "without_a_value": [{"methods": ["r²SCAN-L in VASP"], "why": "Our set-up doesn't run it."}, {"methods": ["OFR2 in VASP"], "why": "Our set-up doesn't run it."}]}